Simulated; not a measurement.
{"formula": "Fe2GeO4", "space_group": "Fd-3m", "property": "cell", "units": {"volume": "Å³ per atom", "a": "Å"}, "notes": ["The measured volume is a single paper's, mostly at room temperature, and other papers' can differ from it by 1 or 2%.", "A calculated cell leaves out zero-point and thermal expansion, unless its method names them.", "The starting structure is a measured one from the Crystallography Open Database, with 14 atoms in the primitive cell.", "The ground states with a U are in r²SCAN+U (U = 2.5 eV on Fe) and PBE+U (U = 3.5 eV on Fe).", "Each ground state has the lowest of a few collinear magnetic orders, which needn't be the real crystal's.", "A method without structure_from relaxed the crystal itself. Its time sums all of its runs on this crystal, with any search of magnetic orders. A method with structure_from starts from that ground state, whose runs its time leaves out, and so does one with relaxed_again_from, which then relaxes the crystal by its own method. Runs on elements and free atoms, which many crystals share, are mostly left out too. Machines differ, so like runs' times can differ severalfold. K-points are counted before symmetry."], "notes_on_several_methods": [{"methods": ["LDA", "AM05", "BLYP", "PBE", "PBEsol", "revPBE", "RPBE", "BEEF-vdW", "optB86b-vdW", "optB88-vdW", "PBE+D3", "rev-vdW-DF2", "revPBE+D3", "rVV10", "vdW-DF-cx", "vdW-DF2", "vdW-DF3-opt2", "LAK", "revTPSS", "r²SCAN", "r²SCAN+D3", "r²SCAN+D4", "r²SCAN+rVV10"], "note": "The ground state's runs didn't search the filling of the open d or f shell, so a state of lower energy, perhaps with a gap, may have been missed."}], "caution": "Some of these results are doubtful; see the notes after them.", "measured": [{"quantity": "volume", "value": 10.63, "conditions": "at an unlisted temperature", "source": "Welch et al., Mineralogical Magazine, 2001; COD 9009520"}, {"quantity": "a", "value": 8.413, "conditions": "at an unlisted temperature", "source": "Welch et al., Mineralogical Magazine, 2001; COD 9009520"}], "calculated": {"the local density approximation": [{"method": "LDA", "program": "our DFT code", "values": {"volume": 9.99}, "minus_measured": {"volume": -0.64}, "volume_above_measured_percent": -6.1, "magnetic_order": "antiferromagnetic, undecided", "vCPU_hours": 0.64, "longest_run": "Our DFT code, LDA single point with band energies (28 atoms, 392 k-points, bands at 98 k-points, spin-polarised): 44 s on 16 vCPUs (AMD EPYC)"}], "GGAs": [{"method": "AM05", "program": "VASP 6.6.1", "values": {"volume": 10.37, "a": 8.343}, "minus_measured": {"volume": -0.26, "a": -0.07}, "volume_above_measured_percent": -2.5, "magnetic_order": "ferromagnetic, undecided"}, {"method": "BLYP", "program": "our DFT code", "values": {"volume": 11.13, "a": 8.543}, "minus_measured": {"volume": 0.5, "a": 0.13}, "volume_above_measured_percent": 4.7, "magnetic_order": "ferromagnetic", "vCPU_hours": 0.6, "longest_run": "Our DFT code, BLYP single point (28 atoms, 64 k-points, spin-polarised, light settings): 27 s on 4 vCPUs (Intel Xeon)"}, {"method": "PBE", "program": "VASP 6.6.1", "values": {"volume": 10.77}, "minus_measured": {"volume": 0.14}, "volume_above_measured_percent": 1.3, "magnetic_order": "antiferromagnetic, undecided"}, {"method": "PBE", "program": "our DFT code", "values": {"volume": 10.78}, "minus_measured": {"volume": 0.15}, "volume_above_measured_percent": 1.4, "magnetic_order": "antiferromagnetic, undecided", "vCPU_hours": 1.5, "longest_run": "Our DFT code, PBE single point with band energies (28 atoms, 432 k-points, bands at 98 k-points, spin-polarised): 2.9 min on 16 vCPUs (Intel Xeon)"}, {"method": "PBEsol", "program": "our DFT code", "values": {"volume": 10.35}, "minus_measured": {"volume": -0.28}, "volume_above_measured_percent": -2.7, "magnetic_order": "antiferromagnetic, undecided", "vCPU_hours": 1.6, "longest_run": "Our DFT code, PBEsol single point (28 atoms, 432 k-points, spin-polarised): 2.2 min on 16 vCPUs (Intel Xeon)"}, {"method": "PBEsol", "program": "VASP 6.6.1", "values": {"volume": 10.36, "a": 8.34}, "minus_measured": {"volume": -0.27, "a": -0.073}, "volume_above_measured_percent": -2.6, "magnetic_order": "ferromagnetic, undecided"}, {"method": "revPBE", "program": "our DFT code", "values": {"volume": 11.02, "a": 8.514}, "minus_measured": {"volume": 0.39, "a": 0.101}, "volume_above_measured_percent": 3.6, "magnetic_order": "ferromagnetic", "vCPU_hours": 0.52, "longest_run": "Our DFT code, revPBE relaxation (28 atoms, 108 k-points, spin-polarised, 11 steps): 40 s on 16 vCPUs (AMD EPYC)"}, {"method": "RPBE", "program": "our DFT code", "values": {"volume": 11.11, "a": 8.538}, "minus_measured": {"volume": 0.48, "a": 0.125}, "volume_above_measured_percent": 4.5, "magnetic_order": "ferromagnetic, undecided", "vCPU_hours": 0.61, "longest_run": "Our DFT code, RPBE single point (28 atoms, 64 k-points, spin-polarised, light settings): 32 s on 4 vCPUs (Intel Xeon)"}], "GGAs with dispersion forces": [{"method": "BEEF-vdW", "program": "VASP 6.6.1", "values": {"volume": 10.95, "a": 8.495}, "minus_measured": {"volume": 0.32, "a": 0.082}, "volume_above_measured_percent": 2.9, "magnetic_order": "ferromagnetic, undecided"}, {"method": "optB86b-vdW", "program": "VASP 6.6.1", "values": {"volume": 10.55, "a": 8.392}, "minus_measured": {"volume": -0.08, "a": -0.021}, "volume_above_measured_percent": -0.8, "magnetic_order": "ferromagnetic, undecided"}, {"method": "optB88-vdW", "program": "VASP 6.6.1", "values": {"volume": 10.68, "a": 8.425}, "minus_measured": {"volume": 0.05, "a": 0.012}, "volume_above_measured_percent": 0.4, "magnetic_order": "ferromagnetic, undecided"}, {"method": "PBE+D3", "program": "our DFT code", "caution": "Some of these results are doubtful; see the notes after them.", "values": {"volume": 10.61}, "minus_measured": {"volume": -0.02}, "volume_above_measured_percent": -0.2, "magnetic_order": "antiferromagnetic, undecided", "vCPU_hours": 1.3, "longest_run": "Our DFT code, PBE+D3 relaxation (28 atoms, 196 k-points, spin-polarised, 12 steps): 2.9 min on 16 vCPUs (Intel Xeon)"}, {"method": "rev-vdW-DF2", "program": "VASP 6.6.1", "values": {"volume": 10.58, "a": 8.399}, "minus_measured": {"volume": -0.05, "a": -0.014}, "volume_above_measured_percent": -0.5, "magnetic_order": "ferromagnetic, undecided"}, {"method": "revPBE+D3", "program": "our DFT code", "caution": "Some of these results are doubtful; see the notes after them.", "values": {"volume": 10.67, "a": 8.423}, "minus_measured": {"volume": 0.04, "a": 0.01}, "volume_above_measured_percent": 0.4, "magnetic_order": "ferromagnetic", "vCPU_hours": 0.57, "longest_run": "Our DFT code, revPBE+D3 relaxation (28 atoms, 196 k-points, spin-polarised, 13 steps): 43 s on 16 vCPUs (AMD EPYC)"}, {"method": "rVV10", "program": "VASP 6.6.1", "values": {"volume": 10.94, "a": 8.493}, "minus_measured": {"volume": 0.31, "a": 0.08}, "volume_above_measured_percent": 2.9, "magnetic_order": "ferromagnetic"}, {"method": "vdW-DF-cx", "program": "VASP 6.6.1", "values": {"volume": 10.44, "a": 8.363}, "minus_measured": {"volume": -0.19, "a": -0.05}, "volume_above_measured_percent": -1.8, "magnetic_order": "ferromagnetic, undecided"}, {"method": "vdW-DF2", "program": "VASP 6.6.1", "values": {"volume": 11.46, "a": 8.626}, "minus_measured": {"volume": 0.83, "a": 0.213}, "volume_above_measured_percent": 7.8, "magnetic_order": "ferromagnetic, undecided"}, {"method": "vdW-DF3-opt2", "program": "VASP 6.6.1", "values": {"volume": 10.54, "a": 8.388}, "minus_measured": {"volume": -0.09, "a": -0.025}, "volume_above_measured_percent": -0.9, "magnetic_order": "ferromagnetic, undecided"}], "meta-GGAs": [{"method": "LAK", "program": "VASP 6.6.1", "values": {"volume": 10.92, "a": 8.487}, "minus_measured": {"volume": 0.29, "a": 0.074}, "volume_above_measured_percent": 2.7, "magnetic_order": "ferromagnetic"}, {"method": "MS2", "program": "VASP 6.6.1", "values": {"volume": 9.47, "a": 8.093}, "minus_measured": {"volume": -1.16, "a": -0.32}, "volume_above_measured_percent": -11.0, "magnetic_order": "none"}, {"method": "r²SCAN", "program": "our DFT code", "values": {"volume": 10.52, "a": 8.383}, "minus_measured": {"volume": -0.11, "a": -0.03}, "volume_above_measured_percent": -1.1, "magnetic_order": "ferromagnetic", "vCPU_hours": 3.0, "longest_run": "Our DFT code, r²SCAN single point with band energies (14 atoms, 700 k-points, bands at 507 k-points, spin-polarised): 2.4 min on 16 vCPUs (Intel Xeon)"}, {"method": "r²SCAN", "program": "VASP 6.6.1", "values": {"volume": 10.56, "a": 8.393}, "minus_measured": {"volume": -0.07, "a": -0.02}, "volume_above_measured_percent": -0.7, "magnetic_order": "ferromagnetic, undecided"}, {"method": "r²SCAN", "program": "ABINIT 10.8.3", "values": {"volume": 10.53, "a": 8.387}, "minus_measured": {"volume": -0.1, "a": -0.026}, "volume_above_measured_percent": -0.9, "magnetic_order": "ferromagnetic"}, {"method": "r²SCAN+D3", "program": "our DFT code", "caution": "Some of these results are doubtful; see the notes after them.", "values": {"volume": 10.44, "a": 8.361}, "minus_measured": {"volume": -0.19, "a": -0.052}, "volume_above_measured_percent": -1.8, "magnetic_order": "ferromagnetic", "vCPU_hours": 3.7, "longest_run": "Our DFT code, r²SCAN+D3 single point (28 atoms, 432 k-points, spin-polarised): 3.8 min on 16 vCPUs (Intel Xeon)"}, {"method": "r²SCAN+D4", "program": "our DFT code", "values": {"volume": 10.45, "a": 8.366}, "minus_measured": {"volume": -0.18, "a": -0.047}, "volume_above_measured_percent": -1.7, "magnetic_order": "ferromagnetic", "vCPU_hours": 3.2, "longest_run": "Our DFT code, r²SCAN+D4 single point (28 atoms, 64 k-points, spin-polarised, light settings): 2.3 min on 4 vCPUs (Intel Xeon)"}, {"method": "r²SCAN+rVV10", "program": "our DFT code", "values": {"volume": 10.43, "a": 8.358}, "minus_measured": {"volume": -0.2, "a": -0.055}, "volume_above_measured_percent": -1.9, "magnetic_order": "ferromagnetic, undecided", "vCPU_hours": 1.6, "longest_run": "Our DFT code, r²SCAN+rVV10 relaxation (28 atoms, 64 k-points, spin-polarised, 5 steps): 78 s on 16 vCPUs (AMD EPYC)"}], "functionals with a Hubbard U": [{"method": "PBE+U", "program": "our DFT code", "values": {"volume": 11.14, "a": 8.544}, "minus_measured": {"volume": 0.51, "a": 0.131}, "volume_above_measured_percent": 4.7, "magnetic_order": "antiferromagnetic", "vCPU_hours": 0.46, "longest_run": "Our DFT code, PBE+U search for the lowest filling of the orbitals (14 atoms, 16 k-points, spin-polarised, light settings): 1.8 min on 4 vCPUs (Intel Xeon)"}, {"method": "r²SCAN+U", "program": "our DFT code", "values": {"volume": 10.72}, "minus_measured": {"volume": 0.09}, "volume_above_measured_percent": 0.8, "magnetic_order": "antiferromagnetic", "vCPU_hours": 1.8, "longest_run": "Our DFT code, r²SCAN+U relaxation (28 atoms, 216 k-points, spin-polarised, 5 steps): 93 s on 16 vCPUs (AMD EPYC)"}], "hybrid functionals": [{"method": "B3LYP", "program": "our DFT code", "values": {"volume": 10.94, "a": 8.494}, "minus_measured": {"volume": 0.31, "a": 0.081}, "volume_above_measured_percent": 2.9, "magnetic_order": "antiferromagnetic", "vCPU_hours": 31, "longest_run": "Our DFT code, B3LYP single point (28 atoms, 64 k-points, spin-polarised): 7.6 min on 32 vCPUs (Intel Xeon)"}, {"method": "HSE06", "program": "our DFT code", "values": {"volume": 10.66, "a": 8.421}, "minus_measured": {"volume": 0.03, "a": 0.008}, "volume_above_measured_percent": 0.3, "magnetic_order": "antiferromagnetic", "vCPU_hours": 35, "longest_run": "Our DFT code, HSE06 single point (28 atoms, 64 k-points, spin-polarised): 8.3 min on 32 vCPUs (Intel Xeon)"}, {"method": "HSE06+D3", "program": "our DFT code", "caution": "Some of these results are doubtful; see the notes after them.", "values": {"volume": 10.48, "a": 8.373}, "minus_measured": {"volume": -0.15, "a": -0.04}, "volume_above_measured_percent": -1.4, "magnetic_order": "antiferromagnetic", "vCPU_hours": 22, "longest_run": "Our DFT code, HSE06+D3 single point (28 atoms, 64 k-points, spin-polarised): 8.5 min on 32 vCPUs (Intel Xeon)"}, {"method": "HSEsol", "program": "our DFT code", "values": {"volume": 10.37, "a": 8.343}, "minus_measured": {"volume": -0.26, "a": -0.07}, "volume_above_measured_percent": -2.5, "magnetic_order": "antiferromagnetic", "vCPU_hours": 78, "longest_run": "Our DFT code, HSEsol relaxation (28 atoms, 64 k-points, spin-polarised, 5 steps): 32 min on 32 vCPUs (Intel Xeon)"}, {"method": "PBE0", "program": "our DFT code", "values": {"volume": 10.66, "a": 8.42}, "minus_measured": {"volume": 0.03, "a": 0.007}, "volume_above_measured_percent": 0.2, "magnetic_order": "antiferromagnetic", "vCPU_hours": 33, "longest_run": "Our DFT code, PBE0 single point (28 atoms, 64 k-points, spin-polarised): 8.8 min on 32 vCPUs (Intel Xeon)"}, {"method": "r²SCAN0", "program": "our DFT code", "values": {"volume": 10.49, "a": 8.375}, "minus_measured": {"volume": -0.14, "a": -0.038}, "volume_above_measured_percent": -1.3, "magnetic_order": "antiferromagnetic", "vCPU_hours": 35, "longest_run": "Our DFT code, r²SCAN0 relaxation (28 atoms, 64 k-points, spin-polarised, 6 steps): 8.4 min on 32 vCPUs (Intel Xeon)"}, {"method": "r²SCANh", "program": "our DFT code", "values": {"volume": 10.55, "a": 8.391}, "minus_measured": {"volume": -0.08, "a": -0.022}, "volume_above_measured_percent": -0.8, "magnetic_order": "antiferromagnetic", "vCPU_hours": 32, "longest_run": "Our DFT code, r²SCANh single point (28 atoms, 64 k-points, spin-polarised): 9.7 min on 32 vCPUs (Intel Xeon)"}]}, "without_a_value": [{"methods": ["SCAN in VASP"], "why": "Our set-up doesn't run it."}, {"methods": ["r²SCAN-L in VASP"], "why": "Our set-up doesn't run it."}, {"methods": ["OFR2 in VASP"], "why": "Our set-up doesn't run it."}], "notes_on_the_results": {"notes_on_several_methods": [{"methods": ["LDA", "PBE", "PBEsol in our DFT code", "PBE+D3"], "note": "Its relaxed structure has space group R3m."}, {"methods": ["PBE+D3", "revPBE+D3", "r²SCAN+D3", "HSE06+D3"], "note": "D3's coefficients change steeply with this crystal's size, which may have given it a false cell, energy, modulus or magnetic order."}]}}